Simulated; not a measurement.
{"formula": "MgTe", "space_group": "P6_3mc", "property": "formation and cohesive energy", "units": {"formation energy": "eV per atom", "cohesive energy": "eV per atom"}, "notes": ["A measured enthalpy of formation is usually for about 298 K, and from the elements in their standard states. It includes zero-point motion and the heat that the compound and its elements take up from 0 K, which a calculated formation energy leaves out.", "The measured volume is a single paper's, mostly at room temperature, and other papers' can differ from it by 1 or 2%.", "The starting structure is a measured one from the Crystallography Open Database, with 4 atoms in the primitive cell.", "A method without structure_from relaxed the crystal itself. Its time sums all of its runs on this crystal, with any search of magnetic orders. A method with structure_from starts from that ground state, whose runs its time leaves out, and so does one with relaxed_again_from, which then relaxes the crystal by its own method. Runs on elements and free atoms, which many crystals share, are mostly left out too. Machines differ, so like runs' times can differ severalfold. K-points are counted before symmetry."], "measured": [{"quantity": "enthalpy of formation", "value": -1.08, "conditions": "taken here to be of the form with space group P6_3mc", "source": "quoted by Zhang et al., 2018"}, {"quantity": "cohesive energy", "value": 2.93, "conditions": "as an enthalpy, which we made from the first enthalpy of formation above and the elements' measured enthalpies of atomisation at 298 K", "source": "for the elements, Cox et al., CODATA Key Values for Thermodynamics, 1989; Grønvold et al., The Actinide Chalcogenides, 1984, as quoted by Chandrasekharaiah and Margrave, J. Phys. Chem. Ref. Data 23, 499, 1994", "remark": "Vibrations, and the free atoms' spin–orbit coupling, usually put such a value below the cohesive energy that is calculated without them, most of all with light or with heavy elements."}], "calculated": {"learned potentials": [{"method": "MACE-MPA-0 (a learned potential that was trained on PBE), at its own relaxed structure and not DFT's", "program": "UPET 0.3.1; MACE 0.3.16; ASE 3.30", "values": {"formation energy": -0.901}, "minus_measured": {"formation energy": 0.179}, "vCPU_hours": 0.19, "longest_run": "The learned potentials MACE-MPA-0, PET-MAD, PET-OMat and PET-OMATPES, relaxation in each (2 atoms): 25 s on 4 vCPUs (AMD EPYC)", "time_is_shared_with": ["PET-MAD", "PET-OMATPES", "PET-OMat"]}, {"method": "PET-MAD (a learned potential that was trained on r²SCAN), at its own relaxed structure and not DFT's", "program": "UPET 0.3.1; MACE 0.3.16; ASE 3.30", "values": {"formation energy": -1.083}, "minus_measured": {"formation energy": -0.003}, "vCPU_hours": 0.19, "longest_run": "The learned potentials MACE-MPA-0, PET-MAD, PET-OMat and PET-OMATPES, relaxation in each (2 atoms): 25 s on 4 vCPUs (AMD EPYC)", "time_is_shared_with": ["PET-OMATPES", "PET-OMat", "MACE-MPA-0"]}, {"method": "PET-OMat (a learned potential that was trained on PBE), at its own relaxed structure and not DFT's", "program": "UPET 0.3.1; MACE 0.3.16; ASE 3.30", "values": {"formation energy": -0.882}, "minus_measured": {"formation energy": 0.198}, "vCPU_hours": 0.19, "longest_run": "The learned potentials MACE-MPA-0, PET-MAD, PET-OMat and PET-OMATPES, relaxation in each (2 atoms): 25 s on 4 vCPUs (AMD EPYC)", "time_is_shared_with": ["PET-MAD", "PET-OMATPES", "MACE-MPA-0"]}, {"method": "PET-OMATPES (a learned potential that was trained on r²SCAN), at its own relaxed structure and not DFT's", "program": "UPET 0.3.1; MACE 0.3.16; ASE 3.30", "values": {"formation energy": -1.072}, "minus_measured": {"formation energy": 0.008}, "vCPU_hours": 0.19, "longest_run": "The learned potentials MACE-MPA-0, PET-MAD, PET-OMat and PET-OMATPES, relaxation in each (2 atoms): 25 s on 4 vCPUs (AMD EPYC)", "time_is_shared_with": ["PET-MAD", "PET-OMat", "MACE-MPA-0"]}], "the local density approximation": [{"method": "LDA", "program": "our DFT code", "notes": ["Its PAW files were made for PBE, and in tests two programs' LDA formation energies typically differed by 0.01 eV per atom, and by 0.02 in oxides."], "values": {"formation energy": -0.845}, "minus_measured": {"formation energy": 0.235}, "volume_above_measured_percent": -2.1, "vCPU_hours": 0.013, "longest_run": "Our DFT code, LDA relaxation (4 atoms, 75 k-points, 4 steps): 3 s on 4 vCPUs (AMD EPYC)"}], "GGAs": [{"method": "AM05", "program": "VASP 6.6.1", "values": {"formation energy": -0.808}, "minus_measured": {"formation energy": 0.272}, "volume_above_measured_percent": 2.8}, {"method": "BLYP", "program": "our DFT code", "values": {"formation energy": -1.082}, "minus_measured": {"formation energy": -0.002}, "volume_above_measured_percent": 8.3, "vCPU_hours": 0.033, "longest_run": "Our DFT code, BLYP single point with band energies (4 atoms, 75 k-points, bands at 60 k-points): 9 s on 4 vCPUs (Intel Xeon)"}, {"method": "PBE", "program": "VASP 6.6.1", "values": {"formation energy": -0.876}, "minus_measured": {"formation energy": 0.204}, "volume_above_measured_percent": 4.8}, {"method": "PBE", "program": "our DFT code", "values": {"formation energy": -0.882}, "minus_measured": {"formation energy": 0.198}, "volume_above_measured_percent": 4.6, "vCPU_hours": 0.012, "longest_run": "Our DFT code, PBE relaxation (4 atoms, 75 k-points, 4 steps): 3 s on 4 vCPUs (AMD EPYC)"}, {"method": "PBEsol", "program": "our DFT code", "values": {"formation energy": -0.826}, "minus_measured": {"formation energy": 0.254}, "volume_above_measured_percent": 1.2, "vCPU_hours": 0.012, "longest_run": "Our DFT code, PBEsol relaxation (4 atoms, 75 k-points, 4 steps): 3 s on 4 vCPUs (AMD EPYC)"}, {"method": "PBEsol", "program": "VASP 6.6.1", "values": {"formation energy": -0.82}, "minus_measured": {"formation energy": 0.26}, "volume_above_measured_percent": 1.6}, {"method": "revPBE", "program": "our DFT code", "values": {"formation energy": -0.906}, "minus_measured": {"formation energy": 0.174}, "volume_above_measured_percent": 7.3, "vCPU_hours": 0.022, "longest_run": "Our DFT code, revPBE relaxation (4 atoms, 320 k-points, 4 steps): 6 s on 4 vCPUs (AMD EPYC)"}, {"method": "RPBE", "program": "our DFT code", "values": {"formation energy": -0.9}, "minus_measured": {"formation energy": 0.18}, "volume_above_measured_percent": 8.1, "vCPU_hours": 0.03, "longest_run": "Our DFT code, RPBE relaxation (4 atoms, 320 k-points, 4 steps): 7 s on 4 vCPUs (AMD EPYC)"}], "GGAs with dispersion forces": [{"method": "BEEF-vdW", "program": "VASP 6.6.1", "values": {"formation energy": -0.895}, "minus_measured": {"formation energy": 0.185}, "volume_above_measured_percent": 6.3}, {"method": "optB86b-vdW", "program": "VASP 6.6.1", "values": {"formation energy": -0.874}, "minus_measured": {"formation energy": 0.206}, "volume_above_measured_percent": 2.8}, {"method": "optB88-vdW", "program": "VASP 6.6.1", "values": {"formation energy": -0.95}, "minus_measured": {"formation energy": 0.13}, "volume_above_measured_percent": 3.4}, {"method": "PBE+D3", "program": "our DFT code", "values": {"formation energy": -0.808}, "minus_measured": {"formation energy": 0.272}, "volume_above_measured_percent": -0.1, "vCPU_hours": 0.023, "longest_run": "Our DFT code, PBE+D3 single point with band energies (4 atoms, 75 k-points, bands at 60 k-points): 9 s on 4 vCPUs (Intel Xeon)"}, {"method": "rev-vdW-DF2", "program": "VASP 6.6.1", "values": {"formation energy": -0.879}, "minus_measured": {"formation energy": 0.201}, "volume_above_measured_percent": 3.1}, {"method": "revPBE+D3", "program": "our DFT code", "values": {"formation energy": -0.762}, "minus_measured": {"formation energy": 0.318}, "volume_above_measured_percent": -1.7, "vCPU_hours": 0.014, "longest_run": "Our DFT code, revPBE+D3 relaxation (4 atoms, 75 k-points, 5 steps): 4 s on 4 vCPUs (AMD EPYC)"}, {"method": "rVV10", "program": "VASP 6.6.1", "values": {"formation energy": -0.864}, "minus_measured": {"formation energy": 0.216}, "volume_above_measured_percent": 4.8}, {"method": "vdW-DF-cx", "program": "VASP 6.6.1", "values": {"formation energy": -0.844}, "minus_measured": {"formation energy": 0.236}, "volume_above_measured_percent": 2.7}, {"method": "vdW-DF2", "program": "VASP 6.6.1", "values": {"formation energy": -1.032}, "minus_measured": {"formation energy": 0.048}, "volume_above_measured_percent": 8.9}, {"method": "vdW-DF3-opt2", "program": "VASP 6.6.1", "values": {"formation energy": -0.869}, "minus_measured": {"formation energy": 0.211}, "volume_above_measured_percent": 2.5}, {"method": "BEEF-vdW, with its ensemble's spread", "program": "VASP 6.6.1", "relaxed_again_from": "r²SCAN+rVV10", "uncertainty_of_the_calculation": {"formation energy": 0.13}, "values": {"formation energy": -0.895}, "minus_measured": {"formation energy": 0.185}}], "meta-GGAs": [{"method": "LAK", "program": "VASP 6.6.1", "values": {"formation energy": -0.97}, "minus_measured": {"formation energy": 0.11}, "volume_above_measured_percent": 5.2}, {"method": "MS2", "program": "VASP 6.6.1", "values": {"formation energy": -0.943}, "minus_measured": {"formation energy": 0.137}, "volume_above_measured_percent": 2.2}, {"method": "OFR2", "program": "VASP 6.6.1", "notes": ["In our tests this functional took one or more elements, which it isn't run on, to energies that seem too low by over 0.1 eV per atom. A compound could do the same."], "values": {"formation energy": -0.927}, "minus_measured": {"formation energy": 0.153}, "volume_above_measured_percent": -0.2}, {"method": "revTPSS", "program": "VASP 6.6.1", "notes": ["In our tests this functional took one or more elements, which it isn't run on, to energies that seem too low by over 0.1 eV per atom. A compound could do the same."], "values": {"formation energy": -0.908}, "minus_measured": {"formation energy": 0.172}, "volume_above_measured_percent": 3.4}, {"method": "r²SCAN", "program": "our DFT code", "values": {"formation energy": -1.061, "cohesive energy": 3.05}, "minus_measured": {"formation energy": 0.019, "cohesive energy": 0.12}, "volume_above_measured_percent": 2.5, "vCPU_hours": 0.023, "longest_run": "Our DFT code, r²SCAN single point (4 atoms, 75 k-points, spin-polarised): 5 s on 4 vCPUs (AMD EPYC)"}, {"method": "r²SCAN", "program": "VASP 6.6.1", "values": {"formation energy": -1.059, "cohesive energy": 3.05}, "minus_measured": {"formation energy": 0.021, "cohesive energy": 0.12}, "volume_above_measured_percent": 2.4}, {"method": "r²SCAN", "program": "ABINIT 10.8.3", "values": {"formation energy": -1.062}, "minus_measured": {"formation energy": 0.018}, "volume_above_measured_percent": 3.0}, {"method": "r²SCAN+D3", "program": "our DFT code", "values": {"formation energy": -1.037}, "minus_measured": {"formation energy": 0.043}, "volume_above_measured_percent": 0.7, "vCPU_hours": 0.029, "longest_run": "Our DFT code, r²SCAN+D3 single point with band energies (4 atoms, 75 k-points, bands at 3 k-points): 6 s on 4 vCPUs (Intel Xeon)"}, {"method": "r²SCAN+D4", "program": "our DFT code", "values": {"formation energy": -1.063}, "minus_measured": {"formation energy": 0.017}, "volume_above_measured_percent": 1.4, "vCPU_hours": 0.022, "longest_run": "Our DFT code, r²SCAN+D4 single point (4 atoms, 75 k-points, spin-polarised): 5 s on 4 vCPUs (AMD EPYC)"}, {"method": "r²SCAN+rVV10", "program": "our DFT code", "values": {"formation energy": -1.029, "cohesive energy": 3.19}, "minus_measured": {"formation energy": 0.051, "cohesive energy": 0.26}, "volume_above_measured_percent": 1.3, "vCPU_hours": 0.053, "longest_run": "Our DFT code, r²SCAN+rVV10 relaxation (4 atoms, 75 k-points, 4 steps): 12 s on 4 vCPUs (AMD EPYC)"}, {"method": "r²SCAN-L", "program": "VASP 6.6.1", "notes": ["In our tests this functional took one or more elements, which it isn't run on, to energies that seem too low by over 0.1 eV per atom. A compound could do the same."], "values": {"formation energy": -1.008}, "minus_measured": {"formation energy": 0.072}, "volume_above_measured_percent": 1.0}, {"method": "SCAN", "program": "VASP 6.6.1", "values": {"formation energy": -0.991}, "minus_measured": {"formation energy": 0.089}, "volume_above_measured_percent": 1.9}, {"method": "r²SCAN+rVV10, corrected for spin–orbit coupling", "program": "our DFT code", "structure_from": "r²SCAN+rVV10", "spin_orbit_shift_from": {"formation energy": "r²SCAN+rVV10+SOC in our DFT code", "cohesive energy": "r²SCAN+rVV10+SOC in our DFT code"}, "values": {"formation energy": -1.02}, "minus_measured": {"formation energy": 0.06}, "vCPU_hours": 0.088, "longest_run": "Our DFT code, r²SCAN+rVV10+SOC single point with band energies (4 atoms, 75 k-points, bands at 9 k-points): 27 s on 4 vCPUs (AMD EPYC)"}, {"method": "r²SCAN, corrected for spin–orbit coupling", "program": "our DFT code", "structure_from": "r²SCAN", "spin_orbit_shift_from": {"formation energy": "r²SCAN+SOC in our DFT code", "cohesive energy": "r²SCAN+SOC in our DFT code"}, "values": {"formation energy": -1.051}, "minus_measured": {"formation energy": 0.029}, "vCPU_hours": 0.054, "longest_run": "Our DFT code, r²SCAN+SOC single point with band energies (4 atoms, 75 k-points, with a search for the band edges over many further k-points): 10 s on 16 vCPUs (AMD EPYC)"}], "hybrid functionals": [{"method": "B3LYP", "program": "our DFT code", "values": {"formation energy": -1.204}, "minus_measured": {"formation energy": -0.124}, "volume_above_measured_percent": 5.5, "vCPU_hours": 0.56, "longest_run": "Our DFT code, B3LYP relaxation (4 atoms, 48 k-points, 4 steps): 98 s on 16 vCPUs (Intel Xeon)"}, {"method": "HSE06", "program": "our DFT code", "values": {"formation energy": -1.044}, "minus_measured": {"formation energy": 0.036}, "volume_above_measured_percent": 2.5, "vCPU_hours": 0.15, "longest_run": "Our DFT code, HSE06 relaxation (4 atoms, 48 k-points, 3 steps): 15 s on 16 vCPUs (AMD EPYC)"}, {"method": "HSE06", "program": "VASP 6.6.1", "values": {"formation energy": -1.042}, "minus_measured": {"formation energy": 0.038}, "volume_above_measured_percent": 2.2}, {"method": "HSE06+D3", "program": "our DFT code", "values": {"formation energy": -0.969}, "minus_measured": {"formation energy": 0.111}, "volume_above_measured_percent": -2.7, "vCPU_hours": 0.24, "longest_run": "Our DFT code, HSE06+D3 relaxation (4 atoms, 48 k-points, 4 steps): 31 s on 16 vCPUs (AMD EPYC)"}, {"method": "HSEsol", "program": "our DFT code", "values": {"formation energy": -1.018}, "minus_measured": {"formation energy": 0.062}, "volume_above_measured_percent": 0.4, "vCPU_hours": 0.21, "longest_run": "Our DFT code, HSEsol single point with band energies (4 atoms, 48 k-points, bands at 2 k-points): 21 s on 16 vCPUs (Intel Xeon)"}, {"method": "PBE0", "program": "our DFT code", "values": {"formation energy": -1.058}, "minus_measured": {"formation energy": 0.022}, "volume_above_measured_percent": 2.4, "vCPU_hours": 0.15, "longest_run": "Our DFT code, PBE0 relaxation (4 atoms, 48 k-points, 3 steps): 17 s on 16 vCPUs (AMD EPYC)"}, {"method": "r²SCAN0", "program": "our DFT code", "values": {"formation energy": -1.164}, "minus_measured": {"formation energy": -0.084}, "volume_above_measured_percent": 1.5, "vCPU_hours": 0.53, "longest_run": "Our DFT code, r²SCAN0 relaxation (4 atoms, 48 k-points, 4 steps): 1.8 min on 16 vCPUs (Intel Xeon)"}, {"method": "r²SCANh", "program": "our DFT code", "values": {"formation energy": -1.106}, "minus_measured": {"formation energy": -0.026}, "volume_above_measured_percent": 2.0, "vCPU_hours": 0.15, "longest_run": "Our DFT code, r²SCANh relaxation (4 atoms, 48 k-points, 3 steps): 19 s on 16 vCPUs (AMD EPYC)"}, {"method": "HSE06, corrected for spin–orbit coupling", "program": "our DFT code", "structure_from": "HSE06", "spin_orbit_shift_from": {"formation energy": "r²SCAN+SOC in our DFT code"}, "values": {"formation energy": -1.034}, "minus_measured": {"formation energy": 0.046}, "vCPU_hours": 0.15, "longest_run": "Our DFT code, HSE06+SOC single point (4 atoms, 48 k-points): 20 s on 16 vCPUs (AMD EPYC)"}], "the RPA": [{"method": "RPA", "program": "VASP 6.6.1", "structure_from": "r²SCAN+rVV10", "uncertainty_of_the_calculation": {"formation energy": 0.03, "cohesive energy": 0.05}, "notes": ["The RPA's orbitals, r²SCAN's and not PBEsol's, were chosen here partly because they matched measured energies and volumes slightly better, in tests that may have included this crystal."], "values": {"formation energy": -1.1, "cohesive energy": 2.9}, "minus_measured": {"formation energy": -0.02, "cohesive energy": -0.03}}], "quantum Monte Carlo and coupled clusters": [{"method": "AFQMC", "program": "Our DFT code; VASP 6.6.1", "structure_from": "r²SCAN+rVV10", "uncertainty_of_the_calculation": {"cohesive energy": 0.06}, "notes": ["Our DFT code calculated the energy by auxiliary-field quantum Monte Carlo (AFQMC) for the structure that r²SCAN+rVV10 relaxed, in a supercell of 12 atoms at one k-point, with a basis made from PBEsol's orbitals. VASP carried it to the infinite crystal by the random-phase approximation (RPA) on Hartree–Fock orbitals."], "values": {"cohesive energy": 3.06}, "minus_measured": {"cohesive energy": 0.13}}, {"method": "diffusion Monte Carlo", "program": "QMCPACK 4.4.0; Quantum ESPRESSO 7.5", "structure_from": "r²SCAN+rVV10", "uncertainty_of_the_calculation": {"cohesive energy": 0.07}, "values": {"cohesive energy": 3.1}, "minus_measured": {"cohesive energy": 0.17}, "notes_on_the_results": {"notes": ["Spin–orbit coupling, which is left out, lowers the free atoms by about 0.13 eV per atom, by measured or calculated levels, so the cohesive energy of MgTe is too high by up to about that much, here and in a functional alike. In our tests this set-up bound four binary compounds of Mg or Al too weakly, by 0.05 to 0.12 eV per atom, so the cohesive energy of MgTe may be too low by about that much."]}}]}}